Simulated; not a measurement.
{"formula": "FeSiO3", "space_group": "Pbca", "property": "cell", "units": {"volume": "Å³ per atom", "a": "Å", "b": "Å", "c": "Å"}, "notes": ["The measured volume is a single paper's, mostly at room temperature, and other papers' can differ from it by 1 or 2%.", "A calculated cell leaves out zero-point and thermal expansion, unless its method names them.", "The starting structure is a measured one from the Crystallography Open Database, with 80 atoms in the primitive cell.", "The ground states with a U are in r²SCAN+U (U = 2.5 eV on Fe) and PBE+U (U = 3.5 eV on Fe).", "Each ground state has the lowest of a few collinear magnetic orders, which needn't be the real crystal's.", "A method without structure_from relaxed the crystal itself. Its time sums all of its runs on this crystal, with any search of magnetic orders. A method with structure_from starts from that ground state, whose runs its time leaves out, and so does one with relaxed_again_from, which then relaxes the crystal by its own method. Runs on elements and free atoms, which many crystals share, are mostly left out too. Machines differ, so like runs' times can differ severalfold. K-points are counted before symmetry."], "caution": "Some of these results are doubtful; see the notes after them.", "measured": [{"quantity": "volume", "value": 10.94, "conditions": "at an unlisted temperature", "source": "Hugh-Jones et al., Physics and Chemistry of Minerals, 1997; COD 9006422"}, {"quantity": "a", "value": 5.239, "conditions": "at an unlisted temperature", "source": "Hugh-Jones et al., Physics and Chemistry of Minerals, 1997; COD 9006422"}, {"quantity": "b", "value": 18.417, "conditions": "at an unlisted temperature", "source": "Hugh-Jones et al., Physics and Chemistry of Minerals, 1997; COD 9006422"}, {"quantity": "c", "value": 9.073, "conditions": "at an unlisted temperature", "source": "Hugh-Jones et al., Physics and Chemistry of Minerals, 1997; COD 9006422"}], "calculated": {"the local density approximation": [{"method": "LDA", "program": "our DFT code", "notes": ["The ground state's runs didn't search the filling of the open d or f shell, so a state of lower energy, perhaps with a gap, may have been missed."], "caution": "Some of these results are doubtful; see the notes after them.", "values": {"volume": 10.54, "a": 5.228, "b": 18.696, "c": 8.629}, "minus_measured": {"volume": -0.4, "a": -0.011, "b": 0.279, "c": -0.444}, "volume_above_measured_percent": -3.7, "magnetic_order": "antiferromagnetic, undecided", "vCPU_hours": 32, "longest_run": "Our DFT code, LDA single point (160 atoms, 60 k-points, spin-polarised): 7.8 min on 16 vCPUs (AMD EPYC)"}], "GGAs": [{"method": "BLYP", "program": "our DFT code", "values": {"volume": 12.66}, "minus_measured": {"volume": 1.72}, "volume_above_measured_percent": 15.7, "magnetic_order": "antiferromagnetic", "vCPU_hours": 23, "longest_run": "Our DFT code, BLYP relaxation (80 atoms, 40 k-points, spin-polarised, 15 steps): 4.9 min on 16 vCPUs (Intel Xeon)", "notes_on_the_results": {"notes": ["Its relaxed structure has space group Pbcm."]}}, {"method": "PBE", "program": "our DFT code", "values": {"volume": 12.27}, "minus_measured": {"volume": 1.33}, "volume_above_measured_percent": 12.1, "magnetic_order": "antiferromagnetic", "vCPU_hours": 25, "longest_run": "Our DFT code, PBE relaxation (80 atoms, 40 k-points, spin-polarised, 15 steps): 11 min on 16 vCPUs (AMD EPYC)", "notes_on_the_results": {"notes": ["Its relaxed structure has space group Pbcm."]}}, {"method": "PBEsol", "program": "our DFT code", "notes": ["The ground state's runs didn't search the filling of the open d or f shell, so a state of lower energy, perhaps with a gap, may have been missed."], "caution": "Some of these results are doubtful; see the notes after them.", "values": {"volume": 10.97, "a": 5.287, "b": 18.973, "c": 8.747}, "minus_measured": {"volume": 0.03, "a": 0.048, "b": 0.556, "c": -0.326}, "volume_above_measured_percent": 0.2, "magnetic_order": "antiferromagnetic, undecided", "vCPU_hours": 33, "longest_run": "Our DFT code, PBEsol single point with band energies (80 atoms, 120 k-points, bands at 23 k-points, spin-polarised): 8.3 min on 16 vCPUs (AMD EPYC)"}, {"method": "revPBE", "program": "our DFT code", "values": {"volume": 12.63}, "minus_measured": {"volume": 1.69}, "volume_above_measured_percent": 15.4, "magnetic_order": "antiferromagnetic", "vCPU_hours": 28, "longest_run": "Our DFT code, revPBE relaxation (80 atoms, 24 k-points, spin-polarised, 15 steps): 6.7 min on 16 vCPUs (Intel Xeon)", "notes_on_the_results": {"notes": ["Its relaxed structure has space group Ibam."]}}, {"method": "RPBE", "program": "our DFT code", "values": {"volume": 12.74}, "minus_measured": {"volume": 1.8}, "volume_above_measured_percent": 16.5, "magnetic_order": "antiferromagnetic", "vCPU_hours": 30, "longest_run": "Our DFT code, RPBE relaxation (80 atoms, 40 k-points, spin-polarised, 2 steps): 5.2 min on 16 vCPUs (Intel Xeon)", "notes_on_the_results": {"notes": ["Its relaxed structure has space group Ibam."]}}], "GGAs with dispersion forces": [{"method": "PBE+D3", "program": "our DFT code", "caution": "Some of these results are doubtful; see the notes after them.", "values": {"volume": 11.43, "a": 5.347, "b": 19.136, "c": 8.939}, "minus_measured": {"volume": 0.49, "a": 0.108, "b": 0.719, "c": -0.134}, "volume_above_measured_percent": 4.5, "magnetic_order": "antiferromagnetic", "vCPU_hours": 31, "longest_run": "Our DFT code, PBE+D3 relaxation (160 atoms, 12 k-points, spin-polarised, 10 steps): 7.7 min on 16 vCPUs (Intel Xeon)"}, {"method": "rev-vdW-DF2", "program": "VASP 6.6.1", "notes": ["The ground state's runs didn't search the filling of the open d or f shell, so a state of lower energy, perhaps with a gap, may have been missed."], "caution": "Some of these results are doubtful; see the notes after them.", "values": {"volume": 11.1, "a": 5.313, "b": 19.046, "c": 8.776}, "minus_measured": {"volume": 0.16, "a": 0.074, "b": 0.629, "c": -0.297}, "volume_above_measured_percent": 1.4, "magnetic_order": "antiferromagnetic, undecided"}, {"method": "revPBE+D3", "program": "our DFT code", "caution": "Some of these results are doubtful; see the notes after them.", "values": {"volume": 11.35, "a": 5.321, "b": 19.127, "c": 8.92}, "minus_measured": {"volume": 0.41, "a": 0.082, "b": 0.71, "c": -0.153}, "volume_above_measured_percent": 3.7, "magnetic_order": "antiferromagnetic", "vCPU_hours": 22, "longest_run": "Our DFT code, revPBE+D3 relaxation (80 atoms, 24 k-points, spin-polarised, 12 steps): 3.4 min on 16 vCPUs (Intel Xeon)"}], "meta-GGAs": [{"method": "LAK", "program": "VASP 6.6.1", "values": {"volume": 11.23, "a": 5.292, "b": 18.537, "c": 9.16}, "minus_measured": {"volume": 0.29, "a": 0.053, "b": 0.12, "c": 0.087}, "volume_above_measured_percent": 2.6, "magnetic_order": "antiferromagnetic"}, {"method": "MS2", "program": "VASP 6.6.1", "values": {"volume": 11.0, "a": 5.241, "b": 18.441, "c": 9.103}, "minus_measured": {"volume": 0.06, "a": 0.002, "b": 0.024, "c": 0.03}, "volume_above_measured_percent": 0.5, "magnetic_order": "antiferromagnetic"}, {"method": "r²SCAN", "program": "our DFT code", "values": {"volume": 10.95, "a": 5.241, "b": 18.512, "c": 9.028}, "minus_measured": {"volume": 0.01, "a": 0.002, "b": 0.095, "c": -0.045}, "volume_above_measured_percent": 0.1, "magnetic_order": "antiferromagnetic", "vCPU_hours": 32, "longest_run": "Our DFT code, r²SCAN single point with band energies (80 atoms, 40 k-points, bands at 73 k-points, spin-polarised): 7.0 min on 16 vCPUs (AMD EPYC)"}, {"method": "r²SCAN", "program": "VASP 6.6.1", "values": {"volume": 10.95, "a": 5.242, "b": 18.509, "c": 9.027}, "minus_measured": {"volume": 0.01, "a": 0.003, "b": 0.092, "c": -0.046}, "volume_above_measured_percent": 0.0, "magnetic_order": "antiferromagnetic"}, {"method": "r²SCAN+D3", "program": "our DFT code", "caution": "Some of these results are doubtful; see the notes after them.", "values": {"volume": 10.86, "a": 5.223, "b": 18.487, "c": 8.997}, "minus_measured": {"volume": -0.08, "a": -0.016, "b": 0.07, "c": -0.076}, "volume_above_measured_percent": -0.8, "magnetic_order": "antiferromagnetic", "vCPU_hours": 33, "longest_run": "Our DFT code, r²SCAN+D3 single point with band energies (80 atoms, 48 k-points, bands at 27 k-points, spin-polarised): 5.8 min on 16 vCPUs (AMD EPYC)"}, {"method": "r²SCAN+D4", "program": "our DFT code", "values": {"volume": 10.8, "a": 5.213, "b": 18.491, "c": 8.967}, "minus_measured": {"volume": -0.14, "a": -0.026, "b": 0.074, "c": -0.106}, "volume_above_measured_percent": -1.3, "magnetic_order": "antiferromagnetic", "vCPU_hours": 33, "longest_run": "Our DFT code, r²SCAN+D4 single point (80 atoms, 48 k-points, spin-polarised): 5.5 min on 16 vCPUs (Intel Xeon)"}, {"method": "r²SCAN+rVV10", "program": "our DFT code", "values": {"volume": 10.77, "a": 5.204, "b": 18.5, "c": 8.947}, "minus_measured": {"volume": -0.17, "a": -0.035, "b": 0.083, "c": -0.126}, "volume_above_measured_percent": -1.6, "magnetic_order": "antiferromagnetic", "vCPU_hours": 31, "longest_run": "Our DFT code, r²SCAN+rVV10 single point with band energies (80 atoms, 48 k-points, bands at 33 k-points, spin-polarised): 8.4 min on 16 vCPUs (Intel Xeon)"}], "functionals with a Hubbard U": [{"method": "PBE+U", "program": "our DFT code", "values": {"volume": 11.62, "a": 5.367, "b": 18.657, "c": 9.287}, "minus_measured": {"volume": 0.68, "a": 0.128, "b": 0.24, "c": 0.214}, "volume_above_measured_percent": 6.2, "magnetic_order": "antiferromagnetic", "vCPU_hours": 22, "longest_run": "Our DFT code, PBE+U search for the lowest filling of the orbitals (80 atoms, 4 k-points, spin-polarised, light settings): 8.4 min on 4 vCPUs (Intel Xeon)"}, {"method": "r²SCAN+U", "program": "our DFT code", "values": {"volume": 11.04, "a": 5.258, "b": 18.475, "c": 9.092}, "minus_measured": {"volume": 0.1, "a": 0.019, "b": 0.058, "c": 0.019}, "volume_above_measured_percent": 0.9, "magnetic_order": "antiferromagnetic", "vCPU_hours": 25, "longest_run": "Our DFT code, r²SCAN+U search for the lowest filling of the orbitals (80 atoms, 6 k-points, spin-polarised, light settings): 7.9 min on 16 vCPUs (AMD EPYC)"}, {"method": "r²SCAN+U, at 300 K with vibrations", "program": "Our DFT code; the learned potential PET-OMat", "structure_from": "r²SCAN+U", "calculation": "quasi-harmonic phonons", "magnetic_order_of_its_ground_state": "antiferromagnetic", "notes": ["Learned potentials only chose its wavevectors and screened its stability."], "values": {"volume": 11.18}, "details": {"volume": "and 11.04 without them"}, "minus_measured": {"volume": 0.24}, "vCPU_hours": 196, "longest_run": "Our DFT code, r²SCAN+U single point (160 atoms, 10 k-points, spin-polarised): 22 min on 16 vCPUs (AMD EPYC)"}], "hybrid functionals": [{"method": "B3LYP", "program": "our DFT code", "values": {"volume": 11.58, "a": 5.367, "b": 18.568, "c": 9.3}, "minus_measured": {"volume": 0.64, "a": 0.128, "b": 0.151, "c": 0.227}, "volume_above_measured_percent": 5.9, "magnetic_order": "antiferromagnetic", "vCPU_hours": 71, "longest_run": "Our DFT code, r²SCAN single point with band energies (80 atoms, 40 k-points, bands at 27 k-points, spin-polarised): 18 min on 16 vCPUs (Intel Xeon)"}, {"method": "HSE06", "program": "our DFT code", "values": {"volume": 11.17, "a": 5.296, "b": 18.443, "c": 9.152}, "minus_measured": {"volume": 0.23, "a": 0.057, "b": 0.026, "c": 0.079}, "volume_above_measured_percent": 2.1, "magnetic_order": "antiferromagnetic", "vCPU_hours": 69, "longest_run": "Our DFT code, HSE06 single point (80 atoms, 4 k-points, spin-polarised): 25 min on 32 vCPUs (Intel Xeon)"}, {"method": "HSE06+D3", "program": "our DFT code", "caution": "Some of these results are doubtful; see the notes after them.", "values": {"volume": 10.79, "a": 5.217, "b": 18.367, "c": 9.009}, "minus_measured": {"volume": -0.15, "a": -0.022, "b": -0.05, "c": -0.064}, "volume_above_measured_percent": -1.4, "magnetic_order": "antiferromagnetic", "vCPU_hours": 52, "longest_run": "Our DFT code, HSE06+D3 single point (80 atoms, 4 k-points, spin-polarised): 9.7 min on 32 vCPUs (AMD EPYC)"}, {"method": "HSEsol", "program": "our DFT code", "values": {"volume": 10.76, "a": 5.219, "b": 18.3, "c": 9.009}, "minus_measured": {"volume": -0.18, "a": -0.02, "b": -0.117, "c": -0.064}, "volume_above_measured_percent": -1.7, "magnetic_order": "antiferromagnetic", "vCPU_hours": 200, "longest_run": "Our DFT code, HSEsol relaxation (80 atoms, 4 k-points, spin-polarised, 8 steps): 2.7 h on 32 vCPUs (Intel Xeon)"}, {"method": "PBE0", "program": "our DFT code", "values": {"volume": 11.15, "a": 5.291, "b": 18.434, "c": 9.145}, "minus_measured": {"volume": 0.21, "a": 0.052, "b": 0.017, "c": 0.072}, "volume_above_measured_percent": 1.9, "magnetic_order": "antiferromagnetic", "vCPU_hours": 69, "longest_run": "Our DFT code, PBE0 single point (80 atoms, 4 k-points, spin-polarised): 26 min on 32 vCPUs (Intel Xeon)"}, {"method": "r²SCAN0", "program": "our DFT code", "values": {"volume": 10.83, "a": 5.228, "b": 18.357, "c": 9.032}, "minus_measured": {"volume": -0.11, "a": -0.011, "b": -0.06, "c": -0.041}, "volume_above_measured_percent": -1.0, "magnetic_order": "antiferromagnetic", "vCPU_hours": 59, "longest_run": "Our DFT code, r²SCAN0 single point (80 atoms, 4 k-points, spin-polarised): 18 min on 32 vCPUs (AMD EPYC)"}, {"method": "r²SCANh", "program": "our DFT code", "values": {"volume": 10.91, "a": 5.238, "b": 18.42, "c": 9.044}, "minus_measured": {"volume": -0.03, "a": -0.001, "b": 0.003, "c": -0.029}, "volume_above_measured_percent": -0.3, "magnetic_order": "antiferromagnetic", "vCPU_hours": 69, "longest_run": "Our DFT code, r²SCANh single point (80 atoms, 4 k-points, spin-polarised): 18 min on 32 vCPUs (Intel Xeon)"}]}, "without_a_value": [{"methods": ["AM05 in VASP", "BEEF-vdW in VASP", "vdW-DF2 in VASP", "optB86b-vdW in VASP", "optB88-vdW in VASP", "vdW-DF-cx in VASP", "vdW-DF3-opt2 in VASP", "rVV10 in VASP", "revTPSS in VASP"], "why": "It gave no result. It was stopped before it finished."}, {"methods": ["SCAN in VASP"], "why": "Our set-up doesn't run it."}, {"methods": ["OFR2 in VASP"], "why": "Our set-up doesn't run it."}, {"methods": ["AFQMC on the volume"], "why": "Our set-up doesn't run it: As it's set up here, AFQMC walks closed shells at one k-point, so it takes only an insulator without moments, and this crystal isn't one."}], "notes_on_the_results": {"notes_on_several_methods": [{"methods": ["LDA", "PBEsol", "PBE+D3", "rev-vdW-DF2", "revPBE+D3"], "note": "Its relaxation moved far from the starting structure, so its bonding may differ from the real crystal's."}, {"methods": ["PBE+D3", "revPBE+D3", "r²SCAN+D3", "HSE06+D3"], "note": "D3's coefficients change steeply with this crystal's size, which may have given it a false cell, energy, modulus or magnetic order."}]}}